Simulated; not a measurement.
{"formula": "TiNiSb", "space_group": "F-43m", "property": "cell", "units": {"volume": "Å³ per atom", "a": "Å"}, "notes": ["The measured volume is a single paper's, mostly at room temperature, and other papers' can differ from it by 1 or 2%.", "A calculated cell leaves out zero-point and thermal expansion, unless its method names them.", "The starting structure is a measured one from the Crystallography Open Database, with 3 atoms in the primitive cell.", "The ground states with a U are in PBE+U (U = 6.2 eV on Ni).", "Each ground state has the lowest of a few collinear magnetic orders, which needn't be the real crystal's.", "A method without structure_from relaxed the crystal itself. Its time sums all of its runs on this crystal, with any search of magnetic orders. A method with structure_from starts from that ground state, whose runs its time leaves out, and so does one with relaxed_again_from, which then relaxes the crystal by its own method. Runs on elements and free atoms, which many crystals share, are mostly left out too. Machines differ, so like runs' times can differ severalfold. K-points are counted before symmetry."], "measured": [{"quantity": "volume", "value": 16.92, "conditions": "at an unlisted temperature", "source": "Acta Physica Polonica, A 44, 147, 1973; COD 1539550"}, {"quantity": "a", "value": 5.878, "conditions": "at an unlisted temperature", "source": "Acta Physica Polonica, A 44, 147, 1973; COD 1539550"}], "calculated": {"the local density approximation": [{"method": "LDA", "program": "our DFT code", "values": {"volume": 16.4, "a": 5.816}, "minus_measured": {"volume": -0.52, "a": -0.062}, "volume_above_measured_percent": -3.1, "magnetic_order": "none", "vCPU_hours": 0.15, "longest_run": "Our DFT code, LDA relaxation (3 atoms, 16×16×16 k-mesh, 3 steps): 27 s on 4 vCPUs (Intel Xeon)"}], "GGAs": [{"method": "AM05", "program": "VASP 6.6.1", "values": {"volume": 16.83, "a": 5.867}, "minus_measured": {"volume": -0.09, "a": -0.011}, "volume_above_measured_percent": -0.6, "magnetic_order": "none"}, {"method": "BLYP", "program": "our DFT code", "values": {"volume": 18.44, "a": 6.048}, "minus_measured": {"volume": 1.52, "a": 0.17}, "volume_above_measured_percent": 8.9, "magnetic_order": "none", "vCPU_hours": 0.19, "longest_run": "Our DFT code, BLYP single point (6 atoms, 256 k-points, spin-polarised, light settings): 58 s on 4 vCPUs (AMD EPYC)"}, {"method": "PBE", "program": "VASP 6.6.1", "values": {"volume": 17.58, "a": 5.953}, "minus_measured": {"volume": 0.66, "a": 0.075}, "volume_above_measured_percent": 3.9, "magnetic_order": "none"}, {"method": "PBE", "program": "our DFT code", "values": {"volume": 17.57, "a": 5.952}, "minus_measured": {"volume": 0.65, "a": 0.074}, "volume_above_measured_percent": 3.8, "magnetic_order": "none", "vCPU_hours": 0.23, "longest_run": "Our DFT code, PBE relaxation (3 atoms, 16×16×16 k-mesh, 4 steps): 41 s on 4 vCPUs (Intel Xeon)"}, {"method": "PBEsol", "program": "our DFT code", "values": {"volume": 16.87, "a": 5.872}, "minus_measured": {"volume": -0.05, "a": -0.006}, "volume_above_measured_percent": -0.3, "magnetic_order": "none", "vCPU_hours": 0.17, "longest_run": "Our DFT code, PBEsol single point (6 atoms, 432 k-points, spin-polarised, light settings): 27 s on 4 vCPUs (AMD EPYC)"}, {"method": "PBEsol", "program": "VASP 6.6.1", "values": {"volume": 16.88, "a": 5.873}, "minus_measured": {"volume": -0.04, "a": -0.005}, "volume_above_measured_percent": -0.2, "magnetic_order": "none"}, {"method": "revPBE", "program": "our DFT code", "values": {"volume": 17.88, "a": 5.987}, "minus_measured": {"volume": 0.96, "a": 0.109}, "volume_above_measured_percent": 5.7, "magnetic_order": "none", "vCPU_hours": 0.21, "longest_run": "Our DFT code, revPBE single point (6 atoms, 432 k-points, spin-polarised, light settings): 52 s on 4 vCPUs (AMD EPYC)"}, {"method": "RPBE", "program": "our DFT code", "values": {"volume": 18.0, "a": 6}, "minus_measured": {"volume": 1.08, "a": 0.122}, "volume_above_measured_percent": 6.4, "magnetic_order": "none", "vCPU_hours": 0.33, "longest_run": "Our DFT code, RPBE single point (6 atoms, 432 k-points, spin-polarised, light settings): 1.7 min on 4 vCPUs (Intel Xeon)"}], "GGAs with dispersion forces": [{"method": "BEEF-vdW", "program": "VASP 6.6.1", "values": {"volume": 17.78, "a": 5.975}, "minus_measured": {"volume": 0.86, "a": 0.097}, "volume_above_measured_percent": 5.1, "magnetic_order": "none, undecided"}, {"method": "optB86b-vdW", "program": "VASP 6.6.1", "values": {"volume": 17.21, "a": 5.91}, "minus_measured": {"volume": 0.29, "a": 0.032}, "volume_above_measured_percent": 1.7, "magnetic_order": "none"}, {"method": "optB88-vdW", "program": "VASP 6.6.1", "values": {"volume": 17.51, "a": 5.946}, "minus_measured": {"volume": 0.59, "a": 0.068}, "volume_above_measured_percent": 3.5, "magnetic_order": "none"}, {"method": "PBE+D3", "program": "our DFT code", "values": {"volume": 16.88, "a": 5.873}, "minus_measured": {"volume": -0.04, "a": -0.005}, "volume_above_measured_percent": -0.3, "magnetic_order": "none", "vCPU_hours": 0.17, "longest_run": "Our DFT code, PBE+D3 single point (6 atoms, 432 k-points, spin-polarised, light settings): 23 s on 4 vCPUs (Intel Xeon)"}, {"method": "rev-vdW-DF2", "program": "VASP 6.6.1", "values": {"volume": 17.28, "a": 5.919}, "minus_measured": {"volume": 0.36, "a": 0.041}, "volume_above_measured_percent": 2.1, "magnetic_order": "none"}, {"method": "revPBE+D3", "program": "our DFT code", "values": {"volume": 16.56, "a": 5.835}, "minus_measured": {"volume": -0.36, "a": -0.043}, "volume_above_measured_percent": -2.2, "magnetic_order": "none", "vCPU_hours": 0.19, "longest_run": "Our DFT code, revPBE+D3 single point (6 atoms, 432 k-points, spin-polarised, light settings): 35 s on 4 vCPUs (Intel Xeon)"}, {"method": "rVV10", "program": "VASP 6.6.1", "values": {"volume": 17.93, "a": 5.992}, "minus_measured": {"volume": 1.01, "a": 0.114}, "volume_above_measured_percent": 5.9, "magnetic_order": "none"}, {"method": "vdW-DF-cx", "program": "VASP 6.6.1", "values": {"volume": 16.99, "a": 5.886}, "minus_measured": {"volume": 0.07, "a": 0.008}, "volume_above_measured_percent": 0.4, "magnetic_order": "none"}, {"method": "vdW-DF2", "program": "VASP 6.6.1", "values": {"volume": 19.01, "a": 6.11}, "minus_measured": {"volume": 2.09, "a": 0.232}, "volume_above_measured_percent": 12.3, "magnetic_order": "none, undecided"}, {"method": "vdW-DF3-opt2", "program": "VASP 6.6.1", "values": {"volume": 17.21, "a": 5.911}, "minus_measured": {"volume": 0.29, "a": 0.033}, "volume_above_measured_percent": 1.7, "magnetic_order": "none"}], "meta-GGAs": [{"method": "LAK", "program": "VASP 6.6.1", "values": {"volume": 18.04, "a": 6.004}, "minus_measured": {"volume": 1.12, "a": 0.126}, "volume_above_measured_percent": 6.6, "magnetic_order": "antiferromagnetic"}, {"method": "MS2", "program": "VASP 6.6.1", "values": {"volume": 17.02, "a": 5.889}, "minus_measured": {"volume": 0.1, "a": 0.011}, "volume_above_measured_percent": 0.6, "magnetic_order": "none, undecided"}, {"method": "revTPSS", "program": "VASP 6.6.1", "values": {"volume": 16.88, "a": 5.873}, "minus_measured": {"volume": -0.04, "a": -0.005}, "volume_above_measured_percent": -0.2, "magnetic_order": "none"}, {"method": "r²SCAN", "program": "our DFT code", "values": {"volume": 17.26, "a": 5.917}, "minus_measured": {"volume": 0.34, "a": 0.039}, "volume_above_measured_percent": 2.0, "magnetic_order": "antiferromagnetic", "vCPU_hours": 1.0, "longest_run": "Our DFT code, r²SCAN relaxation (6 atoms, 2,048 k-points, spin-polarised, 5 steps): 84 s on 16 vCPUs (AMD EPYC)"}, {"method": "r²SCAN", "program": "VASP 6.6.1", "values": {"volume": 17.29, "a": 5.92}, "minus_measured": {"volume": 0.37, "a": 0.042}, "volume_above_measured_percent": 2.1, "magnetic_order": "antiferromagnetic"}, {"method": "r²SCAN+D3", "program": "our DFT code", "values": {"volume": 16.91, "a": 5.876}, "minus_measured": {"volume": -0.01, "a": -0.002}, "volume_above_measured_percent": -0.1, "magnetic_order": "antiferromagnetic", "vCPU_hours": 0.72, "longest_run": "Our DFT code, r²SCAN+D3 single point (6 atoms, 432 k-points, spin-polarised, light settings): 55 s on 4 vCPUs (AMD EPYC)"}, {"method": "r²SCAN+D4", "program": "our DFT code", "values": {"volume": 17.06, "a": 5.894}, "minus_measured": {"volume": 0.14, "a": 0.016}, "volume_above_measured_percent": 0.8, "magnetic_order": "antiferromagnetic", "vCPU_hours": 0.53, "longest_run": "Our DFT code, r²SCAN+D4 single point (6 atoms, 432 k-points, spin-polarised, light settings): 82 s on 4 vCPUs (AMD EPYC)"}, {"method": "r²SCAN+rVV10", "program": "our DFT code", "values": {"volume": 17.05, "a": 5.892}, "minus_measured": {"volume": 0.13, "a": 0.014}, "volume_above_measured_percent": 0.7, "magnetic_order": "antiferromagnetic", "vCPU_hours": 0.74, "longest_run": "Our DFT code, r²SCAN+rVV10 single point (6 atoms, 432 k-points, spin-polarised, light settings): 3.2 min on 4 vCPUs (Intel Xeon)"}], "functionals with a Hubbard U": [{"method": "PBE+U", "program": "our DFT code", "values": {"volume": 17.6, "a": 5.955}, "minus_measured": {"volume": 0.68, "a": 0.077}, "volume_above_measured_percent": 4.0, "magnetic_order": "none, undecided", "vCPU_hours": 0.54, "longest_run": "Our DFT code, PBE+U single point (6 atoms, 2,048 k-points, spin-polarised): 2.2 min on 4 vCPUs (Intel Xeon)"}], "hybrid functionals": [{"method": "B3LYP", "program": "our DFT code", "values": {"volume": 18.17, "a": 6.018}, "minus_measured": {"volume": 1.25, "a": 0.14}, "volume_above_measured_percent": 7.3, "magnetic_order": "antiferromagnetic", "vCPU_hours": 9.4, "longest_run": "Our DFT code, B3LYP relaxation (6 atoms, 256 k-points, spin-polarised, 6 steps): 14 min on 16 vCPUs (AMD EPYC)"}, {"method": "HSE06", "program": "our DFT code", "values": {"volume": 17.37, "a": 5.93}, "minus_measured": {"volume": 0.45, "a": 0.052}, "volume_above_measured_percent": 2.7, "magnetic_order": "antiferromagnetic", "vCPU_hours": 11, "longest_run": "Our DFT code, HSE06 relaxation (6 atoms, 256 k-points, spin-polarised, 5 steps): 20 min on 16 vCPUs (AMD EPYC)"}, {"method": "HSE06+D3", "program": "our DFT code", "values": {"volume": 16.41, "a": 5.818}, "minus_measured": {"volume": -0.51, "a": -0.06}, "volume_above_measured_percent": -3.0, "magnetic_order": "antiferromagnetic", "vCPU_hours": 7.4, "longest_run": "Our DFT code, HSE06+D3 relaxation (6 atoms, 256 k-points, spin-polarised, 5 steps): 16 min on 16 vCPUs (Intel Xeon)"}, {"method": "HSEsol", "program": "our DFT code", "values": {"volume": 16.78, "a": 5.862}, "minus_measured": {"volume": -0.14, "a": -0.016}, "volume_above_measured_percent": -0.8, "magnetic_order": "antiferromagnetic", "vCPU_hours": 15, "longest_run": "Our DFT code, HSEsol relaxation (6 atoms, 256 k-points, spin-polarised, 5 steps): 37 min on 16 vCPUs (Intel Xeon)"}, {"method": "PBE0", "program": "our DFT code", "values": {"volume": 17.42, "a": 5.935}, "minus_measured": {"volume": 0.5, "a": 0.057}, "volume_above_measured_percent": 2.9, "magnetic_order": "antiferromagnetic", "vCPU_hours": 9.4, "longest_run": "Our DFT code, PBE0 relaxation (6 atoms, 256 k-points, spin-polarised, 5 steps): 17 min on 16 vCPUs (AMD EPYC)"}, {"method": "r²SCAN0", "program": "our DFT code", "values": {"volume": 17.39, "a": 5.931}, "minus_measured": {"volume": 0.47, "a": 0.053}, "volume_above_measured_percent": 2.7, "magnetic_order": "antiferromagnetic", "vCPU_hours": 9.6, "longest_run": "Our DFT code, r²SCAN0 single point (6 atoms, 256 k-points, spin-polarised): 11 min on 16 vCPUs (Intel Xeon)"}, {"method": "r²SCANh", "program": "our DFT code", "values": {"volume": 17.21, "a": 5.911}, "minus_measured": {"volume": 0.29, "a": 0.033}, "volume_above_measured_percent": 1.7, "magnetic_order": "antiferromagnetic", "vCPU_hours": 5.6, "longest_run": "Our DFT code, r²SCANh relaxation (6 atoms, 256 k-points, spin-polarised, 5 steps): 8.8 min on 16 vCPUs (AMD EPYC)"}]}, "without_a_value": [{"methods": ["SCAN in VASP"], "why": "Our set-up doesn't run it."}, {"methods": ["r²SCAN-L in VASP"], "why": "It gave no result. The electrons settled in another state when the bands were calculated."}]}